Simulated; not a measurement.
{"formula": "AgF", "space_group": "Fm-3m", "property": "cell", "units": {"volume": "Å³ per atom", "a": "Å"}, "notes": ["The measured volume is a single paper's, mostly at room temperature, and other papers' can differ from it by 1 or 2%.", "A calculated cell leaves out zero-point and thermal expansion, unless its method names them.", "The starting structure is a measured one from the Crystallography Open Database, with 2 atoms in the primitive cell.", "A method without structure_from relaxed the crystal itself. Its time sums all of its runs on this crystal, with any search of magnetic orders. A method with structure_from starts from that ground state, whose runs its time leaves out, and so does one with relaxed_again_from, which then relaxes the crystal by its own method. Runs on elements and free atoms, which many crystals share, are mostly left out too. Machines differ, so like runs' times can differ severalfold. K-points are counted before symmetry."], "measured": [{"quantity": "volume", "value": 14.89, "conditions": "at an unlisted temperature", "source": "Wyckoff, Crystal Structures, volume 1, 1963; COD 9008598"}, {"quantity": "a", "value": 4.92, "conditions": "at an unlisted temperature", "source": "Wyckoff, Crystal Structures, volume 1, 1963; COD 9008598"}], "calculated": {"learned potentials": [{"method": "MACE-MPA-0 (a learned potential that was trained on PBE), at its own relaxed structure and not DFT's", "program": "UPET 0.3.1; MACE 0.3.16; ASE 3.30", "calculation": "a look by learned potentials", "values": {"volume": 15.99}, "minus_measured": {"volume": 1.1}, "vCPU_hours": 0.72, "longest_run": "The learned potentials MACE-MPA-0, PET-MAD, PET-OMat and PET-OMATPES, relaxation in each (11 atoms): 69 s on 4 vCPUs (AMD EPYC)", "time_is_shared_with": ["PET-MAD", "PET-OMATPES", "PET-OMat"]}, {"method": "PET-MAD (a learned potential that was trained on r²SCAN), at its own relaxed structure and not DFT's", "program": "UPET 0.3.1; MACE 0.3.16; ASE 3.30", "calculation": "a look by learned potentials", "values": {"volume": 14.92}, "minus_measured": {"volume": 0.03}, "vCPU_hours": 0.72, "longest_run": "The learned potentials MACE-MPA-0, PET-MAD, PET-OMat and PET-OMATPES, relaxation in each (11 atoms): 69 s on 4 vCPUs (AMD EPYC)", "time_is_shared_with": ["PET-OMATPES", "PET-OMat", "MACE-MPA-0"]}, {"method": "PET-OMat (a learned potential that was trained on PBE), at its own relaxed structure and not DFT's", "program": "UPET 0.3.1; MACE 0.3.16; ASE 3.30", "calculation": "a look by learned potentials", "values": {"volume": 15.8}, "minus_measured": {"volume": 0.91}, "vCPU_hours": 0.72, "longest_run": "The learned potentials MACE-MPA-0, PET-MAD, PET-OMat and PET-OMATPES, relaxation in each (11 atoms): 69 s on 4 vCPUs (AMD EPYC)", "time_is_shared_with": ["PET-MAD", "PET-OMATPES", "MACE-MPA-0"]}, {"method": "PET-OMATPES (a learned potential that was trained on r²SCAN), at its own relaxed structure and not DFT's", "program": "UPET 0.3.1; MACE 0.3.16; ASE 3.30", "calculation": "a look by learned potentials", "values": {"volume": 14.78}, "minus_measured": {"volume": -0.11}, "vCPU_hours": 0.72, "longest_run": "The learned potentials MACE-MPA-0, PET-MAD, PET-OMat and PET-OMATPES, relaxation in each (11 atoms): 69 s on 4 vCPUs (AMD EPYC)", "time_is_shared_with": ["PET-MAD", "PET-OMat", "MACE-MPA-0"]}], "the local density approximation": [{"method": "LDA", "program": "our DFT code", "values": {"volume": 13.74, "a": 4.79}, "minus_measured": {"volume": -1.15, "a": -0.13}, "volume_above_measured_percent": -7.7, "vCPU_hours": 0.057, "longest_run": "Our DFT code, LDA relaxation (2 atoms, 20×20×20 k-mesh, 3 steps): 18 s on 4 vCPUs (Intel Xeon)"}], "GGAs": [{"method": "AM05", "program": "VASP 6.6.1", "values": {"volume": 14.92, "a": 4.924}, "minus_measured": {"volume": 0.03, "a": 0.004}, "volume_above_measured_percent": 0.2}, {"method": "BLYP", "program": "our DFT code", "values": {"volume": 16.63, "a": 5.105}, "minus_measured": {"volume": 1.74, "a": 0.185}, "volume_above_measured_percent": 11.7, "vCPU_hours": 0.042, "longest_run": "Our DFT code, BLYP relaxation (2 atoms, 14×14×14 k-mesh, 7 steps): 7 s on 4 vCPUs (Intel Xeon)"}, {"method": "PBE", "program": "VASP 6.6.1", "values": {"volume": 15.85, "a": 5.024}, "minus_measured": {"volume": 0.96, "a": 0.104}, "volume_above_measured_percent": 6.5}, {"method": "PBE", "program": "our DFT code", "values": {"volume": 15.85, "a": 5.024}, "minus_measured": {"volume": 0.96, "a": 0.104}, "volume_above_measured_percent": 6.5, "vCPU_hours": 0.11, "longest_run": "Our DFT code, PBE relaxation (2 atoms, 14×14×14 k-mesh, 5 steps): 24 s on 4 vCPUs (Intel Xeon)"}, {"method": "PBEsol", "program": "our DFT code", "values": {"volume": 14.61, "a": 4.889}, "minus_measured": {"volume": -0.28, "a": -0.031}, "volume_above_measured_percent": -1.9, "vCPU_hours": 0.068, "longest_run": "Our DFT code, PBEsol relaxation (2 atoms, 19×19×19 k-mesh, 3 steps): 20 s on 4 vCPUs (Intel Xeon)"}, {"method": "PBEsol", "program": "VASP 6.6.1", "values": {"volume": 14.61, "a": 4.889}, "minus_measured": {"volume": -0.28, "a": -0.031}, "volume_above_measured_percent": -1.9}, {"method": "revPBE", "program": "our DFT code", "values": {"volume": 16.83, "a": 5.126}, "minus_measured": {"volume": 1.94, "a": 0.206}, "volume_above_measured_percent": 13.1, "vCPU_hours": 0.059, "longest_run": "Our DFT code, revPBE relaxation (2 atoms, 14×14×14 k-mesh, 7 steps): 23 s on 4 vCPUs (Intel Xeon)"}, {"method": "RPBE", "program": "our DFT code", "values": {"volume": 17.23, "a": 5.165}, "minus_measured": {"volume": 2.34, "a": 0.245}, "volume_above_measured_percent": 15.7, "vCPU_hours": 0.046, "longest_run": "Our DFT code, RPBE relaxation (2 atoms, 14×14×14 k-mesh, 7 steps): 8 s on 4 vCPUs (Intel Xeon)"}], "GGAs with dispersion forces": [{"method": "BEEF-vdW", "program": "VASP 6.6.1", "values": {"volume": 16.59, "a": 5.101}, "minus_measured": {"volume": 1.7, "a": 0.181}, "volume_above_measured_percent": 11.5}, {"method": "optB86b-vdW", "program": "VASP 6.6.1", "values": {"volume": 15.08, "a": 4.942}, "minus_measured": {"volume": 0.19, "a": 0.022}, "volume_above_measured_percent": 1.3}, {"method": "optB88-vdW", "program": "VASP 6.6.1", "values": {"volume": 15.32, "a": 4.967}, "minus_measured": {"volume": 0.43, "a": 0.047}, "volume_above_measured_percent": 2.9}, {"method": "PBE+D3", "program": "our DFT code", "values": {"volume": 15.26, "a": 4.96}, "minus_measured": {"volume": 0.37, "a": 0.04}, "volume_above_measured_percent": 2.5, "vCPU_hours": 0.077, "longest_run": "Our DFT code, PBE+D3 single point (4 atoms, 256 k-points, spin-polarised, light settings): 17 s on 4 vCPUs (Intel Xeon)"}, {"method": "rev-vdW-DF2", "program": "VASP 6.6.1", "values": {"volume": 15.19, "a": 4.953}, "minus_measured": {"volume": 0.3, "a": 0.033}, "volume_above_measured_percent": 2.1}, {"method": "revPBE+D3", "program": "our DFT code", "values": {"volume": 15.55, "a": 4.992}, "minus_measured": {"volume": 0.66, "a": 0.072}, "volume_above_measured_percent": 4.4, "vCPU_hours": 0.058, "longest_run": "Our DFT code, revPBE+D3 relaxation (2 atoms, 19×19×19 k-mesh, 3 steps): 13 s on 4 vCPUs (Intel Xeon)"}, {"method": "rVV10", "program": "VASP 6.6.1", "values": {"volume": 15.43, "a": 4.979}, "minus_measured": {"volume": 0.54, "a": 0.059}, "volume_above_measured_percent": 3.7}, {"method": "vdW-DF-cx", "program": "VASP 6.6.1", "values": {"volume": 14.82, "a": 4.913}, "minus_measured": {"volume": -0.07, "a": -0.007}, "volume_above_measured_percent": -0.4}, {"method": "vdW-DF2", "program": "VASP 6.6.1", "values": {"volume": 16.76, "a": 5.119}, "minus_measured": {"volume": 1.87, "a": 0.199}, "volume_above_measured_percent": 12.6}, {"method": "vdW-DF3-opt2", "program": "VASP 6.6.1", "values": {"volume": 15.04, "a": 4.936}, "minus_measured": {"volume": 0.15, "a": 0.016}, "volume_above_measured_percent": 1.0}], "meta-GGAs": [{"method": "LAK", "program": "VASP 6.6.1", "values": {"volume": 15.58, "a": 4.995}, "minus_measured": {"volume": 0.69, "a": 0.075}, "volume_above_measured_percent": 4.7}, {"method": "MS2", "program": "VASP 6.6.1", "values": {"volume": 14.86, "a": 4.917}, "minus_measured": {"volume": -0.03, "a": -0.003}, "volume_above_measured_percent": -0.2}, {"method": "OFR2", "program": "VASP 6.6.1", "values": {"volume": 14.58, "a": 4.885}, "minus_measured": {"volume": -0.31, "a": -0.035}, "volume_above_measured_percent": -2.1}, {"method": "revTPSS", "program": "VASP 6.6.1", "values": {"volume": 14.8, "a": 4.911}, "minus_measured": {"volume": -0.09, "a": -0.009}, "volume_above_measured_percent": -0.6}, {"method": "r²SCAN", "program": "our DFT code", "values": {"volume": 14.9, "a": 4.921}, "minus_measured": {"volume": 0.01, "a": 0.001}, "volume_above_measured_percent": 0.1, "vCPU_hours": 0.059, "longest_run": "Our DFT code, r²SCAN single point (4 atoms, 432 k-points, spin-polarised, light settings): 12 s on 4 vCPUs (Intel Xeon)"}, {"method": "r²SCAN", "program": "VASP 6.6.1", "values": {"volume": 14.9, "a": 4.921}, "minus_measured": {"volume": 0.01, "a": 0.001}, "volume_above_measured_percent": 0.1}, {"method": "r²SCAN", "program": "ABINIT 10.8.3", "values": {"volume": 14.92, "a": 4.923}, "minus_measured": {"volume": 0.03, "a": 0.003}, "volume_above_measured_percent": 0.2}, {"method": "r²SCAN+D3", "program": "our DFT code", "values": {"volume": 14.65, "a": 4.893}, "minus_measured": {"volume": -0.24, "a": -0.027}, "volume_above_measured_percent": -1.6, "vCPU_hours": 0.067, "longest_run": "Our DFT code, r²SCAN+D3 relaxation (2 atoms, 19×19×19 k-mesh, 3 steps): 17 s on 4 vCPUs (Intel Xeon)"}, {"method": "r²SCAN+D4", "program": "our DFT code", "values": {"volume": 14.71, "a": 4.9}, "minus_measured": {"volume": -0.18, "a": -0.02}, "volume_above_measured_percent": -1.2, "vCPU_hours": 0.064, "longest_run": "Our DFT code, r²SCAN+D4 relaxation (2 atoms, 14×14×14 k-mesh, 4 steps): 13 s on 4 vCPUs (Intel Xeon)"}, {"method": "r²SCAN+rVV10", "program": "our DFT code", "values": {"volume": 14.57, "a": 4.885}, "minus_measured": {"volume": -0.32, "a": -0.035}, "volume_above_measured_percent": -2.1, "vCPU_hours": 0.077, "longest_run": "Our DFT code, r²SCAN+rVV10 single point (4 atoms, 432 k-points, spin-polarised, light settings): 11 s on 4 vCPUs (Intel Xeon)"}, {"method": "r²SCAN-L", "program": "VASP 6.6.1", "values": {"volume": 15.14, "a": 4.948}, "minus_measured": {"volume": 0.25, "a": 0.028}, "volume_above_measured_percent": 1.7}, {"method": "SCAN", "program": "VASP 6.6.1", "values": {"volume": 14.75, "a": 4.905}, "minus_measured": {"volume": -0.14, "a": -0.015}, "volume_above_measured_percent": -0.9}], "hybrid functionals": [{"method": "B3LYP", "program": "our DFT code", "values": {"volume": 16.14, "a": 5.055}, "minus_measured": {"volume": 1.25, "a": 0.135}, "volume_above_measured_percent": 8.4, "vCPU_hours": 1.2, "longest_run": "Our DFT code, B3LYP relaxation (2 atoms, 11×11×11 k-mesh, 4 steps): 2.6 min on 16 vCPUs (Intel Xeon)"}, {"method": "HSE06", "program": "our DFT code", "values": {"volume": 15.63, "a": 5}, "minus_measured": {"volume": 0.74, "a": 0.08}, "volume_above_measured_percent": 5.0, "vCPU_hours": 1.3, "longest_run": "Our DFT code, HSE06 relaxation (2 atoms, 11×11×11 k-mesh, 4 steps): 3.0 min on 16 vCPUs (Intel Xeon)"}, {"method": "HSE06", "program": "VASP 6.6.1", "values": {"volume": 15.6, "a": 4.998}, "minus_measured": {"volume": 0.71, "a": 0.078}, "volume_above_measured_percent": 4.8}, {"method": "HSE06+D3", "program": "our DFT code", "values": {"volume": 14.94, "a": 4.926}, "minus_measured": {"volume": 0.05, "a": 0.006}, "volume_above_measured_percent": 0.4, "vCPU_hours": 1.8, "longest_run": "Our DFT code, HSE06+D3 relaxation (2 atoms, 12×12×12 k-mesh, 4 steps): 4.7 min on 16 vCPUs (Intel Xeon)"}, {"method": "HSEsol", "program": "our DFT code", "values": {"volume": 14.68, "a": 4.897}, "minus_measured": {"volume": -0.21, "a": -0.023}, "volume_above_measured_percent": -1.4, "vCPU_hours": 0.72, "longest_run": "Our DFT code, HSEsol single point (2 atoms, 11×11×11 k-mesh): 42 s on 16 vCPUs (Intel Xeon)"}, {"method": "PBE0", "program": "our DFT code", "values": {"volume": 15.55, "a": 4.992}, "minus_measured": {"volume": 0.66, "a": 0.072}, "volume_above_measured_percent": 4.5, "vCPU_hours": 2.1, "longest_run": "Our DFT code, PBE0 relaxation (2 atoms, 11×11×11 k-mesh, 4 steps): 5.3 min on 16 vCPUs (Intel Xeon)"}, {"method": "r²SCAN0", "program": "our DFT code", "values": {"volume": 14.9, "a": 4.921}, "minus_measured": {"volume": 0.01, "a": 0.001}, "volume_above_measured_percent": 0.1, "vCPU_hours": 0.81, "longest_run": "Our DFT code, r²SCAN0 single point (2 atoms, 11×11×11 k-mesh, spin-polarised): 71 s on 16 vCPUs (Intel Xeon)"}, {"method": "r²SCANh", "program": "our DFT code", "values": {"volume": 14.9, "a": 4.921}, "minus_measured": {"volume": 0.01, "a": 0.001}, "volume_above_measured_percent": 0.1, "vCPU_hours": 1.5, "longest_run": "Our DFT code, r²SCANh single point (2 atoms, 11×11×11 k-mesh, spin-polarised): 2.3 min on 16 vCPUs (Intel Xeon)"}]}}